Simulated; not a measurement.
{"formula": "AgAuTe4", "space_group": "P2/c", "property": "stiffness", "units": {"bulk modulus": "GPa", "hardness": "GPa"}, "notes": ["Crystals usually soften as they warm, so a modulus that is measured at room temperature tends to lie below the true one at 0 K.", "A hardness depends on the load, and on the sample's defects and grain size.", "The starting structure is a measured one from the Crystallography Open Database, with 12 atoms in the primitive cell.", "A method without structure_from relaxed the crystal itself. Its time sums all of its runs on this crystal, with any search of magnetic orders. A method with structure_from starts from that ground state, whose runs its time leaves out, and so does one with relaxed_again_from, which then relaxes the crystal by its own method. Runs on elements and free atoms, which many crystals share, are mostly left out too. Machines differ, so like runs' times can differ severalfold. K-points are counted before symmetry."], "notes_on_several_methods": [{"methods": ["HSE06+D3", "HSEsol, Hill's mean", "HSEsol, Reuss's bound, as under hydrostatic pressure", "r²SCANh, Hill's mean", "r²SCANh, Reuss's bound, as under hydrostatic pressure"], "note": "Those differ slightly, which adds to the error of any difference between the runs, and can by itself fail a check."}], "caution": "Some of these results are doubtful; see the notes after them.", "measured": [{"quantity": "bulk modulus", "value": 41.1, "conditions": "give or take 2.4, with its pressure derivative fixed at 4, at 300 K, by x-ray diffraction under pressure, on a natural single crystal", "source": "Amiel et al., arXiv:2301.08033, 2023"}, {"quantity": "hardness", "value": 1.51, "conditions": "a Vickers hardness under 0.98 N, ranging to 1.69 GPa, by indentation", "source": "quoted on the web site msaweb.org"}], "calculated": {"learned potentials": [{"method": "PET-MAD, Reuss's bound at 300 K, on a structure that the potential relaxed and DFT didn't", "program": "the learned potential PET-MAD", "relaxed_again_from": "r²SCAN+rVV10", "calculation": "quasi-harmonic phonons in a learned potential", "values": {"bulk modulus": 23.7}, "details": {"bulk modulus": "and 26.3 at 0 K without vibrations"}, "minus_measured": {"bulk modulus": -17.4}, "vCPU_hours": 0.11, "longest_run": "The learned potential PET-MAD, relaxation, and quasi-harmonic phonons in supercells (12-atom unit cell): 83 s on 4 vCPUs (AMD EPYC)"}, {"method": "PET-OMAD, Reuss's bound at 300 K, on a structure that the potential relaxed and DFT didn't", "program": "the learned potential PET-OMAD", "relaxed_again_from": "r²SCAN+rVV10", "calculation": "quasi-harmonic phonons in a learned potential", "values": {"bulk modulus": 32.1}, "details": {"bulk modulus": "and 30.8 at 0 K without vibrations"}, "minus_measured": {"bulk modulus": -9.0}, "vCPU_hours": 0.086, "longest_run": "The learned potential PET-OMAD, relaxation, and quasi-harmonic phonons in supercells (12-atom unit cell): 65 s on 4 vCPUs (AMD EPYC)"}, {"method": "PET-OMat, Reuss's bound at 300 K, on a structure that the potential relaxed and DFT didn't", "program": "the learned potential PET-OMat", "relaxed_again_from": "r²SCAN+rVV10", "calculation": "quasi-harmonic phonons in a learned potential", "values": {"bulk modulus": 20.6}, "details": {"bulk modulus": "and 25.5 at 0 K without vibrations"}, "minus_measured": {"bulk modulus": -20.5}, "vCPU_hours": 0.086, "longest_run": "The learned potential PET-OMat, relaxation, and quasi-harmonic phonons in supercells (12-atom unit cell): 66 s on 4 vCPUs (AMD EPYC)"}], "the local density approximation": [{"method": "LDA, Hill's mean", "program": "our DFT code", "structure_from": "LDA", "calculation": "small strains", "values": {"bulk modulus": 41.3}, "minus_measured": {"bulk modulus": 0.2}, "vCPU_hours": 7.8, "longest_run": "Our DFT code, LDA relaxation in a fixed cell for the elastic constants (12 atoms, 686 k-points, 6 steps): 4.5 min on 16 vCPUs (Intel Xeon)", "time_is_shared_with": ["LDA, Reuss's bound, as under hydrostatic pressure"]}, {"method": "LDA, Reuss's bound, as under hydrostatic pressure", "program": "our DFT code", "structure_from": "LDA", "calculation": "small strains", "values": {"bulk modulus": 39.0}, "minus_measured": {"bulk modulus": -2.1}, "vCPU_hours": 7.8, "longest_run": "Our DFT code, LDA relaxation in a fixed cell for the elastic constants (12 atoms, 686 k-points, 6 steps): 4.5 min on 16 vCPUs (Intel Xeon)", "time_is_shared_with": ["LDA, Hill's mean"]}], "GGAs": [{"method": "AM05, Hill's mean", "program": "VASP 6.6.1", "structure_from": "AM05", "calculation": "small strains", "values": {"bulk modulus": 33.3}, "minus_measured": {"bulk modulus": -7.8}}, {"method": "AM05, Reuss's bound, as under hydrostatic pressure", "program": "VASP 6.6.1", "structure_from": "AM05", "calculation": "small strains", "values": {"bulk modulus": 32.0}, "minus_measured": {"bulk modulus": -9.1}}, {"method": "BLYP, Hill's mean", "program": "our DFT code", "structure_from": "BLYP", "calculation": "small strains", "values": {"bulk modulus": 16.7}, "minus_measured": {"bulk modulus": -24.4}, "vCPU_hours": 9.5, "longest_run": "Our DFT code, BLYP relaxation in a fixed cell for the elastic constants (12 atoms, 637 k-points, 7 steps): 10 min on 16 vCPUs (Intel Xeon)", "time_is_shared_with": ["BLYP, Reuss's bound, as under hydrostatic pressure"]}, {"method": "BLYP, Reuss's bound, as under hydrostatic pressure", "program": "our DFT code", "structure_from": "BLYP", "calculation": "small strains", "values": {"bulk modulus": 13.7}, "minus_measured": {"bulk modulus": -27.4}, "vCPU_hours": 9.5, "longest_run": "Our DFT code, BLYP relaxation in a fixed cell for the elastic constants (12 atoms, 637 k-points, 7 steps): 10 min on 16 vCPUs (Intel Xeon)", "time_is_shared_with": ["BLYP, Hill's mean"]}, {"method": "PBE, Hill's mean", "program": "our DFT code", "structure_from": "PBE", "calculation": "small strains", "values": {"bulk modulus": 27.4}, "minus_measured": {"bulk modulus": -13.7}, "vCPU_hours": 7.6, "longest_run": "Our DFT code, PBE relaxation in a fixed cell for the elastic constants (12 atoms, 686 k-points, 6 steps): 4.9 min on 16 vCPUs (AMD EPYC)", "time_is_shared_with": ["PBE, Reuss's bound, as under hydrostatic pressure"]}, {"method": "PBE, Reuss's bound, as under hydrostatic pressure", "program": "our DFT code", "structure_from": "PBE", "calculation": "small strains", "values": {"bulk modulus": 26.0}, "minus_measured": {"bulk modulus": -15.1}, "vCPU_hours": 7.6, "longest_run": "Our DFT code, PBE relaxation in a fixed cell for the elastic constants (12 atoms, 686 k-points, 6 steps): 4.9 min on 16 vCPUs (AMD EPYC)", "time_is_shared_with": ["PBE, Hill's mean"]}, {"method": "PBEsol", "program": "our DFT code", "structure_from": "PBEsol", "calculation": "small strains", "values": {"bulk modulus": 39.3}, "minus_measured": {"bulk modulus": -1.8}, "vCPU_hours": 11, "longest_run": "Our DFT code, PBEsol relaxation in a fixed cell for the elastic constants (12 atoms, 840 k-points, 7 steps): 10 min on 16 vCPUs (Intel Xeon)"}, {"method": "PBEsol, Reuss's bound at 300 K, on the crystal relaxed again in that", "program": "Our DFT code; the learned potential PET-OMAD; the learned potential PET-MAD; the learned potential PET-OMat", "relaxed_again_from": "r²SCAN+rVV10", "calculation": "quasi-harmonic phonons", "notes": ["Learned potentials only chose its wavevectors and screened its stability."], "values": {"bulk modulus": 32.2}, "details": {"bulk modulus": "and 32.4 at 0 K without vibrations"}, "minus_measured": {"bulk modulus": -8.9}, "vCPU_hours": 53, "longest_run": "Our DFT code, PBEsol single point (48 atoms, 30 k-points, 525 eV cutoff): 2.9 min on 16 vCPUs (Intel Xeon)"}, {"method": "revPBE, Hill's mean", "program": "our DFT code", "structure_from": "revPBE", "calculation": "small strains", "values": {"bulk modulus": 19.7}, "minus_measured": {"bulk modulus": -21.4}, "vCPU_hours": 9.8, "longest_run": "Our DFT code, revPBE relaxation in a fixed cell for the elastic constants (12 atoms, 686 k-points, 6 steps): 6.5 min on 16 vCPUs (Intel Xeon)", "time_is_shared_with": ["revPBE, Reuss's bound, as under hydrostatic pressure"]}, {"method": "revPBE, Reuss's bound, as under hydrostatic pressure", "program": "our DFT code", "structure_from": "revPBE", "calculation": "small strains", "values": {"bulk modulus": 17.4}, "minus_measured": {"bulk modulus": -23.7}, "vCPU_hours": 9.8, "longest_run": "Our DFT code, revPBE relaxation in a fixed cell for the elastic constants (12 atoms, 686 k-points, 6 steps): 6.5 min on 16 vCPUs (Intel Xeon)", "time_is_shared_with": ["revPBE, Hill's mean"]}, {"method": "RPBE, Hill's mean", "program": "our DFT code", "structure_from": "RPBE", "calculation": "small strains", "values": {"bulk modulus": 16.9}, "minus_measured": {"bulk modulus": -24.2}, "vCPU_hours": 10, "longest_run": "Our DFT code, RPBE relaxation in a fixed cell for the elastic constants (12 atoms, 686 k-points, 7 steps): 7.2 min on 16 vCPUs (Intel Xeon)", "time_is_shared_with": ["RPBE, Reuss's bound, as under hydrostatic pressure"]}, {"method": "RPBE, Reuss's bound, as under hydrostatic pressure", "program": "our DFT code", "structure_from": "RPBE", "calculation": "small strains", "values": {"bulk modulus": 14.3}, "minus_measured": {"bulk modulus": -26.8}, "vCPU_hours": 10, "longest_run": "Our DFT code, RPBE relaxation in a fixed cell for the elastic constants (12 atoms, 686 k-points, 7 steps): 7.2 min on 16 vCPUs (Intel Xeon)", "time_is_shared_with": ["RPBE, Hill's mean"]}], "GGAs with dispersion forces": [{"method": "BEEF-vdW, Hill's mean", "program": "VASP 6.6.1", "structure_from": "BEEF-vdW", "calculation": "small strains", "values": {"bulk modulus": 26.3}, "minus_measured": {"bulk modulus": -14.8}}, {"method": "BEEF-vdW, Reuss's bound, as under hydrostatic pressure", "program": "VASP 6.6.1", "structure_from": "BEEF-vdW", "calculation": "small strains", "values": {"bulk modulus": 25.0}, "minus_measured": {"bulk modulus": -16.1}}, {"method": "optB86b-vdW", "program": "VASP 6.6.1", "structure_from": "optB86b-vdW", "calculation": "small strains", "values": {"bulk modulus": 37.7}, "minus_measured": {"bulk modulus": -3.4}}, {"method": "optB88-vdW, Hill's mean", "program": "VASP 6.6.1", "structure_from": "optB88-vdW", "calculation": "small strains", "values": {"bulk modulus": 34.6}, "minus_measured": {"bulk modulus": -6.5}}, {"method": "optB88-vdW, Reuss's bound, as under hydrostatic pressure", "program": "VASP 6.6.1", "structure_from": "optB88-vdW", "calculation": "small strains", "values": {"bulk modulus": 33.6}, "minus_measured": {"bulk modulus": -7.5}}, {"method": "PBE+D3", "program": "our DFT code", "structure_from": "PBE+D3", "calculation": "small strains", "values": {"bulk modulus": 40.2}, "minus_measured": {"bulk modulus": -0.9}, "vCPU_hours": 6.3, "longest_run": "Our DFT code, PBE+D3 relaxation in a fixed cell for the elastic constants (12 atoms, 735 k-points, 6 steps): 5.5 min on 16 vCPUs (Intel Xeon)"}, {"method": "rev-vdW-DF2", "program": "VASP 6.6.1", "structure_from": "rev-vdW-DF2", "calculation": "small strains", "values": {"bulk modulus": 36.9}, "minus_measured": {"bulk modulus": -4.2}}, {"method": "revPBE+D3, Hill's mean", "program": "our DFT code", "structure_from": "revPBE+D3", "calculation": "small strains", "values": {"bulk modulus": 32.5}, "minus_measured": {"bulk modulus": -8.6}, "vCPU_hours": 6.2, "longest_run": "Our DFT code, revPBE+D3 relaxation in a fixed cell for the elastic constants (12 atoms, 735 k-points, 7 steps): 4.5 min on 16 vCPUs (AMD EPYC)", "time_is_shared_with": ["revPBE+D3, Reuss's bound, as under hydrostatic pressure"]}, {"method": "revPBE+D3, Reuss's bound, as under hydrostatic pressure", "program": "our DFT code", "structure_from": "revPBE+D3", "calculation": "small strains", "values": {"bulk modulus": 29.2}, "minus_measured": {"bulk modulus": -11.9}, "vCPU_hours": 6.2, "longest_run": "Our DFT code, revPBE+D3 relaxation in a fixed cell for the elastic constants (12 atoms, 735 k-points, 7 steps): 4.5 min on 16 vCPUs (AMD EPYC)", "time_is_shared_with": ["revPBE+D3, Hill's mean"]}, {"method": "rVV10", "program": "VASP 6.6.1", "structure_from": "rVV10", "calculation": "small strains", "values": {"bulk modulus": 34.8}, "minus_measured": {"bulk modulus": -6.3}}, {"method": "vdW-DF-cx", "program": "VASP 6.6.1", "structure_from": "vdW-DF-cx", "calculation": "small strains", "values": {"bulk modulus": 40.6}, "minus_measured": {"bulk modulus": -0.5}}, {"method": "vdW-DF2, Hill's mean", "program": "VASP 6.6.1", "structure_from": "vdW-DF2", "calculation": "small strains", "values": {"bulk modulus": 23.9}, "minus_measured": {"bulk modulus": -17.2}}, {"method": "vdW-DF2, Reuss's bound, as under hydrostatic pressure", "program": "VASP 6.6.1", "structure_from": "vdW-DF2", "calculation": "small strains", "values": {"bulk modulus": 22.7}, "minus_measured": {"bulk modulus": -18.4}}, {"method": "vdW-DF3-opt2", "program": "VASP 6.6.1", "structure_from": "vdW-DF3-opt2", "calculation": "small strains", "values": {"bulk modulus": 38.3}, "minus_measured": {"bulk modulus": -2.8}}], "meta-GGAs": [{"method": "LAK, Hill's mean", "program": "VASP 6.6.1", "structure_from": "LAK", "calculation": "small strains", "values": {"bulk modulus": 26.8}, "minus_measured": {"bulk modulus": -14.3}}, {"method": "LAK, Reuss's bound, as under hydrostatic pressure", "program": "VASP 6.6.1", "structure_from": "LAK", "calculation": "small strains", "values": {"bulk modulus": 25.1}, "minus_measured": {"bulk modulus": -16.0}}, {"method": "MS2, Hill's mean", "program": "VASP 6.6.1", "structure_from": "MS2", "calculation": "small strains", "values": {"bulk modulus": 31.6}, "minus_measured": {"bulk modulus": -9.5}}, {"method": "MS2, Reuss's bound, as under hydrostatic pressure", "program": "VASP 6.6.1", "structure_from": "MS2", "calculation": "small strains", "values": {"bulk modulus": 30.2}, "minus_measured": {"bulk modulus": -10.9}}, {"method": "OFR2, Hill's mean", "program": "VASP 6.6.1", "structure_from": "OFR2", "calculation": "small strains", "values": {"bulk modulus": 34.8}, "minus_measured": {"bulk modulus": -6.3}}, {"method": "OFR2, Reuss's bound, as under hydrostatic pressure", "program": "VASP 6.6.1", "structure_from": "OFR2", "calculation": "small strains", "values": {"bulk modulus": 33.3}, "minus_measured": {"bulk modulus": -7.8}}, {"method": "revTPSS", "program": "VASP 6.6.1", "structure_from": "revTPSS", "calculation": "small strains", "values": {"bulk modulus": 35.3}, "minus_measured": {"bulk modulus": -5.8}}, {"method": "r²SCAN+D3, Hill's mean", "program": "our DFT code", "structure_from": "r²SCAN+D3", "calculation": "small strains", "values": {"bulk modulus": 35.3}, "minus_measured": {"bulk modulus": -5.8}, "vCPU_hours": 13, "longest_run": "Our DFT code, r²SCAN+D3 relaxation in a fixed cell for the elastic constants (12 atoms, 686 k-points, 6 steps): 14 min on 16 vCPUs (Intel Xeon)", "time_is_shared_with": ["r²SCAN+D3, Reuss's bound, as under hydrostatic pressure"]}, {"method": "r²SCAN+D3, Reuss's bound, as under hydrostatic pressure", "program": "our DFT code", "structure_from": "r²SCAN+D3", "calculation": "small strains", "values": {"bulk modulus": 33.8}, "minus_measured": {"bulk modulus": -7.3}, "vCPU_hours": 13, "longest_run": "Our DFT code, r²SCAN+D3 relaxation in a fixed cell for the elastic constants (12 atoms, 686 k-points, 6 steps): 14 min on 16 vCPUs (Intel Xeon)", "time_is_shared_with": ["r²SCAN+D3, Hill's mean"]}, {"method": "r²SCAN+D4, Hill's mean", "program": "our DFT code", "structure_from": "r²SCAN+D4", "calculation": "small strains", "values": {"bulk modulus": 34.1}, "minus_measured": {"bulk modulus": -7.0}, "vCPU_hours": 14, "longest_run": "Our DFT code, r²SCAN+D4 relaxation in a fixed cell for the elastic constants (12 atoms, 686 k-points, 7 steps): 14 min on 16 vCPUs (Intel Xeon)", "time_is_shared_with": ["r²SCAN+D4, Reuss's bound, as under hydrostatic pressure"]}, {"method": "r²SCAN+D4, Reuss's bound, as under hydrostatic pressure", "program": "our DFT code", "structure_from": "r²SCAN+D4", "calculation": "small strains", "values": {"bulk modulus": 32.6}, "minus_measured": {"bulk modulus": -8.5}, "vCPU_hours": 14, "longest_run": "Our DFT code, r²SCAN+D4 relaxation in a fixed cell for the elastic constants (12 atoms, 686 k-points, 7 steps): 14 min on 16 vCPUs (Intel Xeon)", "time_is_shared_with": ["r²SCAN+D4, Hill's mean"]}, {"method": "r²SCAN+rVV10, Hill's mean", "program": "our DFT code", "structure_from": "r²SCAN+rVV10", "calculation": "small strains", "values": {"bulk modulus": 36.2}, "minus_measured": {"bulk modulus": -4.9}, "vCPU_hours": 14, "longest_run": "Our DFT code, r²SCAN+rVV10 relaxation in a fixed cell for the elastic constants (12 atoms, 686 k-points, 7 steps): 15 min on 16 vCPUs (Intel Xeon)", "time_is_shared_with": ["r²SCAN+rVV10, Reuss's bound, as under hydrostatic pressure"]}, {"method": "r²SCAN+rVV10, Reuss's bound at 300 K", "program": "Our DFT code; the learned potential PET-OMAD; the learned potential PET-MAD; the learned potential PET-OMat", "structure_from": "r²SCAN+rVV10", "calculation": "quasi-harmonic phonons", "notes": ["Learned potentials only chose its wavevectors and screened its stability."], "values": {"bulk modulus": 32.1}, "details": {"bulk modulus": "and 34.2 at 0 K without vibrations"}, "minus_measured": {"bulk modulus": -9.0}, "vCPU_hours": 84, "longest_run": "Our DFT code, r²SCAN+rVV10 single point (48 atoms, 24 k-points): 4.0 min on 16 vCPUs (Intel Xeon)"}, {"method": "r²SCAN+rVV10, Reuss's bound, as under hydrostatic pressure", "program": "our DFT code", "structure_from": "r²SCAN+rVV10", "calculation": "small strains", "values": {"bulk modulus": 34.9}, "minus_measured": {"bulk modulus": -6.2}, "vCPU_hours": 14, "longest_run": "Our DFT code, r²SCAN+rVV10 relaxation in a fixed cell for the elastic constants (12 atoms, 686 k-points, 7 steps): 15 min on 16 vCPUs (Intel Xeon)", "time_is_shared_with": ["r²SCAN+rVV10, Hill's mean"]}, {"method": "r²SCAN, Hill's mean", "program": "our DFT code", "structure_from": "r²SCAN", "calculation": "small strains", "values": {"bulk modulus": 31.1}, "minus_measured": {"bulk modulus": -10.0}, "vCPU_hours": 16, "longest_run": "Our DFT code, r²SCAN relaxation in a fixed cell for the elastic constants (12 atoms, 686 k-points, 7 steps): 15 min on 16 vCPUs (Intel Xeon)", "time_is_shared_with": ["r²SCAN, Reuss's bound, as under hydrostatic pressure"]}, {"method": "r²SCAN, Hill's mean", "program": "VASP 6.6.1", "structure_from": "r²SCAN", "calculation": "small strains", "values": {"bulk modulus": 31.0}, "minus_measured": {"bulk modulus": -10.1}}, {"method": "r²SCAN, Reuss's bound, as under hydrostatic pressure", "program": "our DFT code", "structure_from": "r²SCAN", "calculation": "small strains", "values": {"bulk modulus": 29.3}, "minus_measured": {"bulk modulus": -11.8}, "vCPU_hours": 16, "longest_run": "Our DFT code, r²SCAN relaxation in a fixed cell for the elastic constants (12 atoms, 686 k-points, 7 steps): 15 min on 16 vCPUs (Intel Xeon)", "time_is_shared_with": ["r²SCAN, Hill's mean"]}, {"method": "r²SCAN, Reuss's bound, as under hydrostatic pressure", "program": "VASP 6.6.1", "structure_from": "r²SCAN", "calculation": "small strains", "values": {"bulk modulus": 29.3}, "minus_measured": {"bulk modulus": -11.8}}, {"method": "SCAN, Hill's mean", "program": "VASP 6.6.1", "structure_from": "SCAN", "calculation": "small strains", "values": {"bulk modulus": 30.3}, "minus_measured": {"bulk modulus": -10.8}}, {"method": "SCAN, Reuss's bound, as under hydrostatic pressure", "program": "VASP 6.6.1", "structure_from": "SCAN", "calculation": "small strains", "values": {"bulk modulus": 28.6}, "minus_measured": {"bulk modulus": -12.5}}], "hybrid functionals": [{"method": "B3LYP, Hill's mean", "program": "our DFT code", "structure_from": "B3LYP", "calculation": "small strains in a hybrid", "caution": "Some of these results are doubtful; see the notes after them.", "values": {"bulk modulus": 20.0}, "minus_measured": {"bulk modulus": -21.1}, "vCPU_hours": 3.9, "longest_run": "Our DFT code, B3LYP relaxation in a fixed cell for the elastic constants (12 atoms, 30 k-points, 6 steps): 94 s on 32 vCPUs (Intel Xeon)", "time_is_shared_with": ["B3LYP, Reuss's bound, as under hydrostatic pressure"], "notes_on_the_results": {"notes": ["Our DFT code strained the relaxed crystal in B3LYP. Its stresses aren't corrected for its coarse k-mesh, since r²SCAN's gap is so narrow that a strain may close it."]}}, {"method": "B3LYP, Reuss's bound, as under hydrostatic pressure", "program": "our DFT code", "structure_from": "B3LYP", "calculation": "small strains in a hybrid", "caution": "Some of these results are doubtful; see the notes after them.", "values": {"bulk modulus": 16.9}, "minus_measured": {"bulk modulus": -24.2}, "vCPU_hours": 3.9, "longest_run": "Our DFT code, B3LYP relaxation in a fixed cell for the elastic constants (12 atoms, 30 k-points, 6 steps): 94 s on 32 vCPUs (Intel Xeon)", "time_is_shared_with": ["B3LYP, Hill's mean"], "notes_on_the_results": {"notes": ["Our DFT code strained the relaxed crystal in B3LYP. Its stresses aren't corrected for its coarse k-mesh, since r²SCAN's gap is so narrow that a strain may close it."]}}, {"method": "HSE06+D3", "program": "our DFT code", "structure_from": "HSE06+D3", "calculation": "small strains in HSE06", "notes": ["Our DFT code strained the relaxed crystal in HSE06+D3. Its stresses are corrected for a coarse k-mesh by runs of r²SCAN+rVV10."], "caution": "Some of these results are doubtful; see the notes after them.", "values": {"bulk modulus": 45.5}, "minus_measured": {"bulk modulus": 4.4}, "vCPU_hours": 19, "longest_run": "Our DFT code, r²SCAN+rVV10 relaxation in a fixed cell for the elastic constants (12 atoms, 637 k-points, 6 steps): 6.8 min on 16 vCPUs (AMD EPYC)", "notes_on_the_results": {"notes": ["With 30 k-points on the coarse mesh in place of 16, the bulk and shear moduli are 45.4 and 26.3 GPa, and single strains' stiffnesses move by up to 3%."]}}, {"method": "HSE06, Hill's mean", "program": "our DFT code", "structure_from": "HSE06", "calculation": "small strains in HSE06", "notes": ["Our DFT code strained the relaxed crystal in HSE06. Its stresses aren't corrected for its coarse k-mesh, since r²SCAN may not hold this insulator's state."], "values": {"bulk modulus": 28.6}, "minus_measured": {"bulk modulus": -12.5}, "vCPU_hours": 3.4, "longest_run": "Our DFT code, HSE06 relaxation in a fixed cell for the elastic constants (12 atoms, 45 k-points, 6 steps): 2.1 min on 16 vCPUs (Intel Xeon)", "time_is_shared_with": ["HSE06, Reuss's bound, as under hydrostatic pressure"]}, {"method": "HSE06, Reuss's bound, as under hydrostatic pressure", "program": "our DFT code", "structure_from": "HSE06", "calculation": "small strains in HSE06", "notes": ["Our DFT code strained the relaxed crystal in HSE06. Its stresses aren't corrected for its coarse k-mesh, since r²SCAN may not hold this insulator's state."], "values": {"bulk modulus": 26.4}, "minus_measured": {"bulk modulus": -14.7}, "vCPU_hours": 3.4, "longest_run": "Our DFT code, HSE06 relaxation in a fixed cell for the elastic constants (12 atoms, 45 k-points, 6 steps): 2.1 min on 16 vCPUs (Intel Xeon)", "time_is_shared_with": ["HSE06, Hill's mean"]}, {"method": "HSEsol, Hill's mean", "program": "our DFT code", "structure_from": "HSEsol", "calculation": "small strains in a hybrid", "notes": ["Our DFT code strained the relaxed crystal in HSEsol. Its stresses are corrected for a coarse k-mesh by runs of r²SCAN."], "caution": "Some of these results are doubtful; see the notes after them.", "values": {"bulk modulus": 38.3}, "minus_measured": {"bulk modulus": -2.8}, "vCPU_hours": 35, "longest_run": "Our DFT code, HSEsol single point for the elastic constants (12 atoms, 30 k-points): 9.8 min on 16 vCPUs (Intel Xeon)", "time_is_shared_with": ["HSEsol, Reuss's bound, as under hydrostatic pressure"], "notes_on_the_results": {"notes": ["With 30 k-points on the coarse mesh in place of 16, the bulk and shear moduli are 38.3 and 22.5 GPa, and single strains' stiffnesses move by up to 3%."]}}, {"method": "HSEsol, Reuss's bound, as under hydrostatic pressure", "program": "our DFT code", "structure_from": "HSEsol", "calculation": "small strains in a hybrid", "notes": ["Our DFT code strained the relaxed crystal in HSEsol. Its stresses are corrected for a coarse k-mesh by runs of r²SCAN."], "caution": "Some of these results are doubtful; see the notes after them.", "values": {"bulk modulus": 36.3}, "minus_measured": {"bulk modulus": -4.8}, "vCPU_hours": 35, "longest_run": "Our DFT code, HSEsol single point for the elastic constants (12 atoms, 30 k-points): 9.8 min on 16 vCPUs (Intel Xeon)", "time_is_shared_with": ["HSEsol, Hill's mean"], "notes_on_the_results": {"notes": ["With 30 k-points on the coarse mesh in place of 16, the bulk and shear moduli are 38.3 and 22.5 GPa, and single strains' stiffnesses move by up to 3%."]}}, {"method": "PBE0, Hill's mean", "program": "our DFT code", "structure_from": "PBE0", "calculation": "small strains in a hybrid", "caution": "Some of these results are doubtful; see the notes after them.", "values": {"bulk modulus": 29.4}, "minus_measured": {"bulk modulus": -11.7}, "vCPU_hours": 5.1, "longest_run": "Our DFT code, PBE0 relaxation in a fixed cell for the elastic constants (12 atoms, 45 k-points, 8 steps): 3.1 min on 32 vCPUs (Intel Xeon)", "time_is_shared_with": ["PBE0, Reuss's bound, as under hydrostatic pressure"], "notes_on_the_results": {"notes": ["Our DFT code strained the relaxed crystal in PBE0. Its stresses aren't corrected for its coarse k-mesh, since r²SCAN's gap is so narrow that a strain may close it."]}}, {"method": "PBE0, Reuss's bound, as under hydrostatic pressure", "program": "our DFT code", "structure_from": "PBE0", "calculation": "small strains in a hybrid", "caution": "Some of these results are doubtful; see the notes after them.", "values": {"bulk modulus": 27.3}, "minus_measured": {"bulk modulus": -13.8}, "vCPU_hours": 5.1, "longest_run": "Our DFT code, PBE0 relaxation in a fixed cell for the elastic constants (12 atoms, 45 k-points, 8 steps): 3.1 min on 32 vCPUs (Intel Xeon)", "time_is_shared_with": ["PBE0, Hill's mean"], "notes_on_the_results": {"notes": ["Our DFT code strained the relaxed crystal in PBE0. Its stresses aren't corrected for its coarse k-mesh, since r²SCAN's gap is so narrow that a strain may close it."]}}, {"method": "r²SCAN0, Hill's mean", "program": "our DFT code", "structure_from": "r²SCAN0", "calculation": "small strains in a hybrid", "caution": "Some of these results are doubtful; see the notes after them.", "values": {"bulk modulus": 32.3}, "minus_measured": {"bulk modulus": -8.8}, "vCPU_hours": 4.8, "longest_run": "Our DFT code, r²SCAN0 relaxation in a fixed cell for the elastic constants (12 atoms, 45 k-points, 5 steps): 2.2 min on 16 vCPUs (Intel Xeon)", "time_is_shared_with": ["r²SCAN0, Reuss's bound, as under hydrostatic pressure"], "notes_on_the_results": {"notes": ["Our DFT code strained the relaxed crystal in r²SCAN0. Its stresses aren't corrected for its coarse k-mesh, since r²SCAN's gap is so narrow that a strain may close it."]}}, {"method": "r²SCAN0, Reuss's bound, as under hydrostatic pressure", "program": "our DFT code", "structure_from": "r²SCAN0", "calculation": "small strains in a hybrid", "caution": "Some of these results are doubtful; see the notes after them.", "values": {"bulk modulus": 30.2}, "minus_measured": {"bulk modulus": -10.9}, "vCPU_hours": 4.8, "longest_run": "Our DFT code, r²SCAN0 relaxation in a fixed cell for the elastic constants (12 atoms, 45 k-points, 5 steps): 2.2 min on 16 vCPUs (Intel Xeon)", "time_is_shared_with": ["r²SCAN0, Hill's mean"], "notes_on_the_results": {"notes": ["Our DFT code strained the relaxed crystal in r²SCAN0. Its stresses aren't corrected for its coarse k-mesh, since r²SCAN's gap is so narrow that a strain may close it."]}}, {"method": "r²SCANh, Hill's mean", "program": "our DFT code", "structure_from": "r²SCANh", "calculation": "small strains in a hybrid", "notes": ["Our DFT code strained the relaxed crystal in r²SCANh. Its stresses are corrected for a coarse k-mesh by runs of r²SCAN.", "With unscreened exchange a metal's shear constants may be further off."], "caution": "Some of these results are doubtful; see the notes after them.", "values": {"bulk modulus": 32.0}, "minus_measured": {"bulk modulus": -9.1}, "vCPU_hours": 21, "longest_run": "Our DFT code, r²SCAN relaxation in a fixed cell for the elastic constants (12 atoms, 637 k-points, 7 steps): 13 min on 16 vCPUs (Intel Xeon)", "time_is_shared_with": ["r²SCANh, Reuss's bound, as under hydrostatic pressure"], "notes_on_the_results": {"notes": ["With 30 k-points on the coarse mesh in place of 16, the bulk and shear moduli are 32.1 and 18.8 GPa, and single strains' stiffnesses move by up to 2%."]}}, {"method": "r²SCANh, Reuss's bound, as under hydrostatic pressure", "program": "our DFT code", "structure_from": "r²SCANh", "calculation": "small strains in a hybrid", "notes": ["Our DFT code strained the relaxed crystal in r²SCANh. Its stresses are corrected for a coarse k-mesh by runs of r²SCAN.", "With unscreened exchange a metal's shear constants may be further off."], "caution": "Some of these results are doubtful; see the notes after them.", "values": {"bulk modulus": 30.1}, "minus_measured": {"bulk modulus": -11.0}, "vCPU_hours": 21, "longest_run": "Our DFT code, r²SCAN relaxation in a fixed cell for the elastic constants (12 atoms, 637 k-points, 7 steps): 13 min on 16 vCPUs (Intel Xeon)", "time_is_shared_with": ["r²SCANh, Hill's mean"], "notes_on_the_results": {"notes": ["With 30 k-points on the coarse mesh in place of 16, the bulk and shear moduli are 32.1 and 18.8 GPa, and single strains' stiffnesses move by up to 2%."]}}]}, "without_a_value": [{"methods": ["AFQMC on the volume"], "why": "Our set-up doesn't run it: As it's set up here, AFQMC walks closed shells at one k-point, so it takes only an insulator without moments, and this crystal isn't one."}, {"methods": ["the RPA on the bulk modulus"], "why": "Our set-up doesn't run it: For the cell of this crystal, with 12 atoms in 353 Å³, one of the RPA's runs could outlast the 20 hours on 32 vCPUs that a run is given here. The time also goes by a cell's electrons and its symmetry, and is longer for a metal, a magnet or a narrow gap, which take a finer k-mesh here. That goes by its ground state in r²SCAN, and not by the real crystal."}], "notes_on_the_results": {"notes_on_several_methods": [{"methods": ["HSE06+D3", "HSEsol, Hill's mean", "HSEsol, Reuss's bound, as under hydrostatic pressure", "r²SCANh, Hill's mean", "r²SCANh, Reuss's bound, as under hydrostatic pressure"], "note": "r²SCAN has next to no gap there, so that correction is rough."}]}}